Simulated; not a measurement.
{"formula": "EuF2", "space_group": "Fm-3m", "property": "cell", "units": {"volume": "Å³ per atom", "a": "Å"}, "notes": ["The measured volume is a single paper's, mostly at room temperature, and other papers' can differ from it by 1 or 2%.", "A calculated cell leaves out zero-point and thermal expansion, unless its method names them.", "The starting structure is a measured one from the Crystallography Open Database, with 3 atoms in the primitive cell.", "Each ground state has the lowest of a few collinear magnetic orders, which needn't be the real crystal's.", "A method without structure_from relaxed the crystal itself. Its time sums all of its runs on this crystal, with any search of magnetic orders. A method with structure_from starts from that ground state, whose runs its time leaves out, and so does one with relaxed_again_from, which then relaxes the crystal by its own method. Runs on elements and free atoms, which many crystals share, are mostly left out too. Machines differ, so like runs' times can differ severalfold. K-points are counted before symmetry."], "notes_on_several_methods": [{"methods": ["LDA", "AM05", "BLYP", "PBE", "PBEsol", "revPBE", "RPBE", "PBEsol, at 300 K with vibrations, on the crystal relaxed again in that", "optB86b-vdW", "optB88-vdW", "PBE+D3", "rev-vdW-DF2", "revPBE+D3", "rVV10", "vdW-DF-cx", "vdW-DF2", "vdW-DF3-opt2", "LAK", "r²SCAN", "r²SCAN+D3", "r²SCAN+D4", "r²SCAN+rVV10", "r²SCAN, at 300 K with vibrations"], "note": "The ground state's runs didn't search the filling of the open d or f shell, so a state of lower energy, perhaps with a gap, may have been missed."}, {"methods": ["r²SCAN", "r²SCAN+D3", "r²SCAN+D4", "r²SCAN+rVV10"], "note": "r²SCAN can make the volume of a compound of divalent Eu 5% too small. It also binds trivalent Eu too weakly, by about 0.6 eV for each Eu atom beyond its usual error, in our test against measurement."}], "measured": [{"quantity": "volume", "value": 16.23, "conditions": "at an unlisted temperature", "source": "Naturwissenschaften 26, 495, 1938; COD 1010395", "remark": "Cells that old were often given in kX units, and so may be 0.2% too short."}, {"quantity": "a", "value": 5.796, "conditions": "at an unlisted temperature", "source": "Naturwissenschaften 26, 495, 1938; COD 1010395"}], "calculated": {"the local density approximation": [{"method": "LDA", "program": "our DFT code", "values": {"volume": 15.11, "a": 5.659}, "minus_measured": {"volume": -1.12, "a": -0.137}, "volume_above_measured_percent": -6.9, "magnetic_order": "ferromagnetic, undecided", "vCPU_hours": 1.1, "longest_run": "Our DFT code, LDA single point (12 atoms, 1,728 k-points, spin-polarised): 2.6 min on 16 vCPUs (Intel Xeon)"}], "GGAs": [{"method": "AM05", "program": "VASP 6.6.1", "values": {"volume": 16.21, "a": 5.794}, "minus_measured": {"volume": -0.02, "a": -0.002}, "volume_above_measured_percent": -0.1, "magnetic_order": "ferromagnetic"}, {"method": "BLYP", "program": "our DFT code", "values": {"volume": 17.45, "a": 5.938}, "minus_measured": {"volume": 1.22, "a": 0.142}, "volume_above_measured_percent": 7.5, "magnetic_order": "ferromagnetic, undecided", "vCPU_hours": 0.13, "longest_run": "Our DFT code, BLYP single point (6 atoms, 2,048 k-points, spin-polarised): 19 s on 4 vCPUs (Intel Xeon)"}, {"method": "PBE", "program": "our DFT code", "values": {"volume": 16.93, "a": 5.878}, "minus_measured": {"volume": 0.7, "a": 0.082}, "volume_above_measured_percent": 4.3, "magnetic_order": "ferromagnetic, undecided", "vCPU_hours": 0.27, "longest_run": "Our DFT code, PBE relaxation (3 atoms, 16×16×16 k-mesh, spin-polarised, 3 steps): 23 s on 4 vCPUs (AMD EPYC)"}, {"method": "PBEsol", "program": "our DFT code", "notes": ["PBEsol puts Eu's filled 4f levels too high, which narrows the gap of a compound of divalent Eu or closes it, and its volume can be 10% too small."], "values": {"volume": 15.93, "a": 5.761}, "minus_measured": {"volume": -0.3, "a": -0.035}, "volume_above_measured_percent": -1.8, "magnetic_order": "ferromagnetic", "vCPU_hours": 0.3, "longest_run": "Our DFT code, PBEsol single point (6 atoms, 2,048 k-points, spin-polarised): 40 s on 4 vCPUs (Intel Xeon)"}, {"method": "revPBE", "program": "our DFT code", "values": {"volume": 17.7, "a": 5.967}, "minus_measured": {"volume": 1.47, "a": 0.171}, "volume_above_measured_percent": 9.1, "magnetic_order": "ferromagnetic, undecided", "vCPU_hours": 0.42, "longest_run": "Our DFT code, revPBE single point (12 atoms, 1,024 k-points, spin-polarised): 68 s on 16 vCPUs (Intel Xeon)"}, {"method": "RPBE", "program": "our DFT code", "values": {"volume": 17.97, "a": 5.996}, "minus_measured": {"volume": 1.74, "a": 0.2}, "volume_above_measured_percent": 10.7, "magnetic_order": "ferromagnetic, undecided", "vCPU_hours": 0.35, "longest_run": "Our DFT code, RPBE single point (12 atoms, 1,024 k-points, spin-polarised): 52 s on 16 vCPUs (Intel Xeon)"}, {"method": "PBEsol, at 300 K with vibrations, on the crystal relaxed again in that", "program": "Our DFT code; the learned potential PET-OMat", "relaxed_again_from": "r²SCAN", "calculation": "quasi-harmonic phonons", "magnetic_order_of_its_ground_state": "ferromagnetic, undecided", "notes": ["Learned potentials only chose its wavevectors and screened its stability."], "values": {"volume": 16.25}, "details": {"volume": "and 15.93 without them"}, "minus_measured": {"volume": 0.02}, "vCPU_hours": 3.5, "longest_run": "Our DFT code, PBEsol single point (12 atoms, 160 k-points, spin-polarised): 2.3 min on 16 vCPUs (Intel Xeon)"}], "GGAs with dispersion forces": [{"method": "BEEF-vdW", "program": "VASP 6.6.1", "values": {"volume": 17.61, "a": 5.956}, "minus_measured": {"volume": 1.38, "a": 0.16}, "volume_above_measured_percent": 8.5, "magnetic_order": "ferromagnetic, undecided"}, {"method": "optB86b-vdW", "program": "VASP 6.6.1", "values": {"volume": 16.32, "a": 5.807}, "minus_measured": {"volume": 0.09, "a": 0.011}, "volume_above_measured_percent": 0.6, "magnetic_order": "ferromagnetic"}, {"method": "optB88-vdW", "program": "VASP 6.6.1", "values": {"volume": 16.47, "a": 5.824}, "minus_measured": {"volume": 0.24, "a": 0.028}, "volume_above_measured_percent": 1.5, "magnetic_order": "ferromagnetic, undecided"}, {"method": "PBE+D3", "program": "our DFT code", "values": {"volume": 16.56, "a": 5.836}, "minus_measured": {"volume": 0.33, "a": 0.04}, "volume_above_measured_percent": 2.1, "magnetic_order": "ferromagnetic, undecided", "vCPU_hours": 0.26, "longest_run": "Our DFT code, PBE+D3 single point (6 atoms, 2,048 k-points, spin-polarised): 27 s on 4 vCPUs (AMD EPYC)"}, {"method": "rev-vdW-DF2", "program": "VASP 6.6.1", "values": {"volume": 16.4, "a": 5.817}, "minus_measured": {"volume": 0.17, "a": 0.021}, "volume_above_measured_percent": 1.1, "magnetic_order": "ferromagnetic, undecided"}, {"method": "revPBE+D3", "program": "our DFT code", "values": {"volume": 16.98, "a": 5.884}, "minus_measured": {"volume": 0.75, "a": 0.088}, "volume_above_measured_percent": 4.6, "magnetic_order": "ferromagnetic, undecided", "vCPU_hours": 0.32, "longest_run": "Our DFT code, revPBE+D3 single point (12 atoms, 1,024 k-points, spin-polarised): 43 s on 16 vCPUs (Intel Xeon)"}, {"method": "rVV10", "program": "VASP 6.6.1", "values": {"volume": 16.54, "a": 5.833}, "minus_measured": {"volume": 0.31, "a": 0.037}, "volume_above_measured_percent": 1.9, "magnetic_order": "ferromagnetic, undecided"}, {"method": "vdW-DF-cx", "program": "VASP 6.6.1", "values": {"volume": 16.18, "a": 5.791}, "minus_measured": {"volume": -0.05, "a": -0.005}, "volume_above_measured_percent": -0.3, "magnetic_order": "ferromagnetic"}, {"method": "vdW-DF2", "program": "VASP 6.6.1", "values": {"volume": 17.55, "a": 5.949}, "minus_measured": {"volume": 1.32, "a": 0.153}, "volume_above_measured_percent": 8.1, "magnetic_order": "ferromagnetic, undecided"}, {"method": "vdW-DF3-opt2", "program": "VASP 6.6.1", "values": {"volume": 16.25, "a": 5.799}, "minus_measured": {"volume": 0.02, "a": 0.003}, "volume_above_measured_percent": 0.2, "magnetic_order": "ferromagnetic, undecided"}], "meta-GGAs": [{"method": "LAK", "program": "VASP 6.6.1", "values": {"volume": 16.56, "a": 5.835}, "minus_measured": {"volume": 0.33, "a": 0.039}, "volume_above_measured_percent": 2.0, "magnetic_order": "ferromagnetic, undecided"}, {"method": "r²SCAN", "program": "our DFT code", "values": {"volume": 16.32, "a": 5.807}, "minus_measured": {"volume": 0.09, "a": 0.011}, "volume_above_measured_percent": 0.6, "magnetic_order": "ferromagnetic, undecided", "vCPU_hours": 0.38, "longest_run": "Our DFT code, r²SCAN single point (12 atoms, 1,024 k-points, spin-polarised): 42 s on 16 vCPUs (Intel Xeon)"}, {"method": "r²SCAN", "program": "VASP 6.6.1", "values": {"volume": 16.28, "a": 5.803}, "minus_measured": {"volume": 0.05, "a": 0.007}, "volume_above_measured_percent": 0.4, "magnetic_order": "ferromagnetic, undecided"}, {"method": "r²SCAN+D3", "program": "our DFT code", "values": {"volume": 16.16, "a": 5.788}, "minus_measured": {"volume": -0.07, "a": -0.008}, "volume_above_measured_percent": -0.4, "magnetic_order": "ferromagnetic, undecided", "vCPU_hours": 0.48, "longest_run": "Our DFT code, r²SCAN+D3 single point (12 atoms, 1,024 k-points, spin-polarised): 47 s on 16 vCPUs (Intel Xeon)"}, {"method": "r²SCAN+D4", "program": "our DFT code", "values": {"volume": 16.22, "a": 5.795}, "minus_measured": {"volume": -0.01, "a": -0.001}, "volume_above_measured_percent": -0.1, "magnetic_order": "ferromagnetic, undecided", "vCPU_hours": 0.73, "longest_run": "Our DFT code, r²SCAN+D4 single point (12 atoms, 1,024 k-points, spin-polarised): 83 s on 16 vCPUs (Intel Xeon)"}, {"method": "r²SCAN+rVV10", "program": "our DFT code", "values": {"volume": 16.05, "a": 5.775}, "minus_measured": {"volume": -0.18, "a": -0.021}, "volume_above_measured_percent": -1.1, "magnetic_order": "ferromagnetic, undecided", "vCPU_hours": 0.84, "longest_run": "Our DFT code, r²SCAN+rVV10 single point (12 atoms, 1,024 k-points, spin-polarised): 62 s on 16 vCPUs (Intel Xeon)"}, {"method": "r²SCAN, at 300 K with vibrations", "program": "Our DFT code; the learned potential PET-OMat", "structure_from": "r²SCAN", "calculation": "quasi-harmonic phonons", "magnetic_order_of_its_ground_state": "ferromagnetic, undecided", "notes": ["Learned potentials only chose its wavevectors and screened its stability."], "values": {"volume": 16.62}, "details": {"volume": "and 16.32 without them"}, "minus_measured": {"volume": 0.39}, "vCPU_hours": 20, "longest_run": "Our DFT code, r²SCAN single point (18 atoms, 100 k-points, spin-polarised): 7.0 min on 16 vCPUs (Intel Xeon)"}], "hybrid functionals": [{"method": "B3LYP", "program": "our DFT code", "values": {"volume": 17.11, "a": 5.899}, "minus_measured": {"volume": 0.88, "a": 0.103}, "volume_above_measured_percent": 5.4, "magnetic_order": "antiferromagnetic, undecided", "vCPU_hours": 6.9, "longest_run": "Our DFT code, B3LYP relaxation (6 atoms, 256 k-points, spin-polarised, 5 steps): 8.8 min on 16 vCPUs (Intel Xeon)"}, {"method": "HSE06", "program": "our DFT code", "values": {"volume": 16.76, "a": 5.859}, "minus_measured": {"volume": 0.53, "a": 0.063}, "volume_above_measured_percent": 3.3, "magnetic_order": "antiferromagnetic, undecided", "vCPU_hours": 9.0, "longest_run": "Our DFT code, HSE06 relaxation (6 atoms, 256 k-points, spin-polarised, 4 steps): 8.3 min on 16 vCPUs (Intel Xeon)"}, {"method": "HSE06+D3", "program": "our DFT code", "values": {"volume": 16.27, "a": 5.801}, "minus_measured": {"volume": 0.04, "a": 0.005}, "volume_above_measured_percent": 0.3, "magnetic_order": "antiferromagnetic, undecided", "vCPU_hours": 6.0, "longest_run": "Our DFT code, HSE06+D3 relaxation (6 atoms, 256 k-points, spin-polarised, 4 steps): 3.5 min on 16 vCPUs (Intel Xeon)"}, {"method": "HSEsol", "program": "our DFT code", "values": {"volume": 16.06, "a": 5.776}, "minus_measured": {"volume": -0.17, "a": -0.02}, "volume_above_measured_percent": -1.0, "magnetic_order": "antiferromagnetic, undecided", "vCPU_hours": 8.3, "longest_run": "Our DFT code, HSEsol relaxation (6 atoms, 256 k-points, spin-polarised, 4 steps): 9.1 min on 16 vCPUs (Intel Xeon)"}, {"method": "PBE0", "program": "our DFT code", "values": {"volume": 16.73, "a": 5.856}, "minus_measured": {"volume": 0.5, "a": 0.06}, "volume_above_measured_percent": 3.1, "magnetic_order": "antiferromagnetic, undecided", "vCPU_hours": 8.3, "longest_run": "Our DFT code, PBE0 relaxation (6 atoms, 256 k-points, spin-polarised, 4 steps): 8.7 min on 16 vCPUs (Intel Xeon)"}, {"method": "r²SCAN0", "program": "our DFT code", "values": {"volume": 16.37, "a": 5.813}, "minus_measured": {"volume": 0.14, "a": 0.017}, "volume_above_measured_percent": 0.9, "magnetic_order": "ferromagnetic, undecided", "vCPU_hours": 9.3, "longest_run": "Our DFT code, r²SCAN0 relaxation (3 atoms, 8×8×8 k-mesh, spin-polarised, 3 steps): 7.7 min on 16 vCPUs (Intel Xeon)"}, {"method": "r²SCANh", "program": "our DFT code", "values": {"volume": 16.37, "a": 5.813}, "minus_measured": {"volume": 0.14, "a": 0.017}, "volume_above_measured_percent": 0.9, "magnetic_order": "ferromagnetic, undecided", "vCPU_hours": 4.5, "longest_run": "Our DFT code, r²SCANh relaxation (6 atoms, 256 k-points, spin-polarised, 3 steps): 3.1 min on 16 vCPUs (Intel Xeon)"}]}, "without_a_value": [{"methods": ["SCAN in VASP"], "why": "Our set-up doesn't run it."}, {"methods": ["revTPSS in VASP"], "why": "Our set-up doesn't run it."}, {"methods": ["MS2 in VASP"], "why": "Our set-up doesn't run it."}, {"methods": ["r²SCAN-L in VASP"], "why": "Our set-up doesn't run it."}, {"methods": ["OFR2 in VASP"], "why": "Our set-up doesn't run it."}, {"methods": ["AFQMC on the volume, on r²SCAN in our DFT code"], "why": "Our set-up doesn't run it: AFQMC isn't set up for Eu, for want of an atomic dataset with which its Hartree–Fock and RPA parts are known to be sound."}]}